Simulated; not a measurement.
{"formula": "PbB4O7", "space_group": "Pmn2_1", "property": "cell", "units": {"volume": "Å³ per atom", "a": "Å", "b": "Å", "c": "Å"}, "notes": ["The measured volume is a single paper's, mostly at room temperature, and other papers' can differ from it by 1 or 2%.", "A calculated cell leaves out zero-point and thermal expansion, unless its method names them.", "The starting structure is a measured one from the Crystallography Open Database, with 24 atoms in the primitive cell.", "A method without structure_from relaxed the crystal itself. Its time sums all of its runs on this crystal, with any search of magnetic orders. A method with structure_from starts from that ground state, whose runs its time leaves out, and so does one with relaxed_again_from, which then relaxes the crystal by its own method. Runs on elements and free atoms, which many crystals share, are mostly left out too. Machines differ, so like runs' times can differ severalfold. K-points are counted before symmetry."], "measured": [{"quantity": "volume", "value": 8.59, "conditions": "at 293 K", "source": "Corker and Glazer, Acta Crystallographica B, 1996; COD 2101476"}, {"quantity": "a", "value": 10.86, "conditions": "at 293 K", "source": "Corker and Glazer, Acta Crystallographica B, 1996; COD 2101476"}, {"quantity": "b", "value": 4.463, "conditions": "at 293 K", "source": "Corker and Glazer, Acta Crystallographica B, 1996; COD 2101476"}, {"quantity": "c", "value": 4.251, "conditions": "at 293 K", "source": "Corker and Glazer, Acta Crystallographica B, 1996; COD 2101476"}], "calculated": {"learned potentials": [{"method": "MACE-MPA-0 (a learned potential that was trained on PBE), at its own relaxed structure and not DFT's", "program": "UPET 0.3.1; MACE 0.3.16; ASE 3.30", "calculation": "a look by learned potentials", "values": {"volume": 8.8}, "minus_measured": {"volume": 0.21}, "vCPU_hours": 0.48, "longest_run": "The learned potentials MACE-MPA-0, PET-MAD, PET-OMat and PET-OMATPES, relaxation in each (37 atoms): 58 s on 4 vCPUs (Intel Xeon)", "time_is_shared_with": ["PET-MAD", "PET-OMATPES", "PET-OMat"]}, {"method": "PET-MAD (a learned potential that was trained on r²SCAN), at its own relaxed structure and not DFT's", "program": "UPET 0.3.1; MACE 0.3.16; ASE 3.30", "calculation": "a look by learned potentials", "values": {"volume": 8.55}, "minus_measured": {"volume": -0.04}, "vCPU_hours": 0.48, "longest_run": "The learned potentials MACE-MPA-0, PET-MAD, PET-OMat and PET-OMATPES, relaxation in each (37 atoms): 58 s on 4 vCPUs (Intel Xeon)", "time_is_shared_with": ["PET-OMATPES", "PET-OMat", "MACE-MPA-0"]}, {"method": "PET-OMat (a learned potential that was trained on PBE), at its own relaxed structure and not DFT's", "program": "UPET 0.3.1; MACE 0.3.16; ASE 3.30", "calculation": "a look by learned potentials", "values": {"volume": 8.83}, "minus_measured": {"volume": 0.24}, "vCPU_hours": 0.48, "longest_run": "The learned potentials MACE-MPA-0, PET-MAD, PET-OMat and PET-OMATPES, relaxation in each (37 atoms): 58 s on 4 vCPUs (Intel Xeon)", "time_is_shared_with": ["PET-MAD", "PET-OMATPES", "MACE-MPA-0"]}, {"method": "PET-OMATPES (a learned potential that was trained on r²SCAN), at its own relaxed structure and not DFT's", "program": "UPET 0.3.1; MACE 0.3.16; ASE 3.30", "calculation": "a look by learned potentials", "values": {"volume": 8.58}, "minus_measured": {"volume": -0.01}, "vCPU_hours": 0.48, "longest_run": "The learned potentials MACE-MPA-0, PET-MAD, PET-OMat and PET-OMATPES, relaxation in each (37 atoms): 58 s on 4 vCPUs (Intel Xeon)", "time_is_shared_with": ["PET-MAD", "PET-OMat", "MACE-MPA-0"]}], "the local density approximation": [{"method": "LDA", "program": "our DFT code", "values": {"volume": 8.29, "a": 10.744, "b": 4.41, "c": 4.2}, "minus_measured": {"volume": -0.3, "a": -0.116, "b": -0.053, "c": -0.051}, "volume_above_measured_percent": -3.4, "vCPU_hours": 0.21, "longest_run": "Our DFT code, LDA single point (24 atoms, 196 k-points): 56 s on 4 vCPUs (Intel Xeon)"}], "GGAs": [{"method": "AM05", "program": "VASP 6.6.1", "values": {"volume": 8.6, "a": 10.877, "b": 4.464, "c": 4.252}, "minus_measured": {"volume": 0.01, "a": 0.017, "b": 0.001, "c": 0.001}, "volume_above_measured_percent": 0.2}, {"method": "BLYP", "program": "our DFT code", "values": {"volume": 9.08, "a": 11.076, "b": 4.542, "c": 4.333}, "minus_measured": {"volume": 0.49, "a": 0.216, "b": 0.079, "c": 0.082}, "volume_above_measured_percent": 5.8, "vCPU_hours": 0.26, "longest_run": "Our DFT code, BLYP single point (24 atoms, 60 k-points, spin-polarised): 44 s on 4 vCPUs (Intel Xeon)"}, {"method": "PBE", "program": "VASP 6.6.1", "values": {"volume": 8.83, "a": 10.965, "b": 4.502, "c": 4.292}, "minus_measured": {"volume": 0.24, "a": 0.105, "b": 0.039, "c": 0.041}, "volume_above_measured_percent": 2.8}, {"method": "PBE", "program": "our DFT code", "values": {"volume": 8.82, "a": 10.965, "b": 4.501, "c": 4.291}, "minus_measured": {"volume": 0.23, "a": 0.105, "b": 0.038, "c": 0.04}, "volume_above_measured_percent": 2.8, "vCPU_hours": 0.26, "longest_run": "Our DFT code, PBE single point (24 atoms, 192 k-points): 69 s on 4 vCPUs (Intel Xeon)"}, {"method": "PBEsol", "program": "our DFT code", "values": {"volume": 8.54, "a": 10.848, "b": 4.454, "c": 4.243}, "minus_measured": {"volume": -0.05, "a": -0.012, "b": -0.009, "c": -0.008}, "volume_above_measured_percent": -0.5, "vCPU_hours": 0.2, "longest_run": "Our DFT code, PBEsol single point (24 atoms, 60 k-points, spin-polarised): 47 s on 4 vCPUs (Intel Xeon)"}, {"method": "PBEsol", "program": "VASP 6.6.1", "values": {"volume": 8.55, "a": 10.851, "b": 4.455, "c": 4.245}, "minus_measured": {"volume": -0.04, "a": -0.009, "b": -0.008, "c": -0.006}, "volume_above_measured_percent": -0.4}, {"method": "revPBE", "program": "our DFT code", "values": {"volume": 9.02, "a": 11.045, "b": 4.533, "c": 4.322}, "minus_measured": {"volume": 0.43, "a": 0.185, "b": 0.07, "c": 0.071}, "volume_above_measured_percent": 5.0, "vCPU_hours": 0.29, "longest_run": "Our DFT code, revPBE single point (24 atoms, 192 k-points): 46 s on 4 vCPUs (AMD EPYC)"}, {"method": "RPBE", "program": "our DFT code", "values": {"volume": 9.08, "a": 11.073, "b": 4.544, "c": 4.334}, "minus_measured": {"volume": 0.49, "a": 0.213, "b": 0.081, "c": 0.083}, "volume_above_measured_percent": 5.8, "vCPU_hours": 0.2, "longest_run": "Our DFT code, RPBE single point (24 atoms, 60 k-points, spin-polarised): 46 s on 4 vCPUs (Intel Xeon)"}], "GGAs with dispersion forces": [{"method": "BEEF-vdW", "program": "VASP 6.6.1", "values": {"volume": 8.85, "a": 10.962, "b": 4.508, "c": 4.298}, "minus_measured": {"volume": 0.26, "a": 0.102, "b": 0.045, "c": 0.047}, "volume_above_measured_percent": 3.1}, {"method": "optB86b-vdW", "program": "VASP 6.6.1", "values": {"volume": 8.63, "a": 10.874, "b": 4.47, "c": 4.263}, "minus_measured": {"volume": 0.04, "a": 0.014, "b": 0.007, "c": 0.012}, "volume_above_measured_percent": 0.6}, {"method": "optB88-vdW", "program": "VASP 6.6.1", "values": {"volume": 8.7, "a": 10.9, "b": 4.481, "c": 4.273}, "minus_measured": {"volume": 0.11, "a": 0.04, "b": 0.018, "c": 0.022}, "volume_above_measured_percent": 1.3}, {"method": "PBE+D3", "program": "our DFT code", "values": {"volume": 8.65, "a": 10.883, "b": 4.473, "c": 4.264}, "minus_measured": {"volume": 0.06, "a": 0.023, "b": 0.01, "c": 0.013}, "volume_above_measured_percent": 0.7, "vCPU_hours": 0.18, "longest_run": "Our DFT code, PBE+D3 single point (24 atoms, 60 k-points, spin-polarised): 44 s on 4 vCPUs (Intel Xeon)"}, {"method": "rev-vdW-DF2", "program": "VASP 6.6.1", "values": {"volume": 8.64, "a": 10.881, "b": 4.472, "c": 4.264}, "minus_measured": {"volume": 0.05, "a": 0.021, "b": 0.009, "c": 0.013}, "volume_above_measured_percent": 0.7}, {"method": "revPBE+D3", "program": "our DFT code", "values": {"volume": 8.65, "a": 10.875, "b": 4.475, "c": 4.268}, "minus_measured": {"volume": 0.06, "a": 0.015, "b": 0.012, "c": 0.017}, "volume_above_measured_percent": 0.8, "vCPU_hours": 0.2, "longest_run": "Our DFT code, revPBE+D3 single point (24 atoms, 60 k-points, spin-polarised): 44 s on 4 vCPUs (Intel Xeon)"}, {"method": "rVV10", "program": "VASP 6.6.1", "values": {"volume": 8.83, "a": 10.945, "b": 4.504, "c": 4.297}, "minus_measured": {"volume": 0.24, "a": 0.085, "b": 0.041, "c": 0.046}, "volume_above_measured_percent": 2.8}, {"method": "vdW-DF-cx", "program": "VASP 6.6.1", "values": {"volume": 8.58, "a": 10.851, "b": 4.461, "c": 4.253}, "minus_measured": {"volume": -0.01, "a": -0.009, "b": -0.002, "c": 0.002}, "volume_above_measured_percent": -0.1}, {"method": "vdW-DF2", "program": "VASP 6.6.1", "values": {"volume": 9.12, "a": 11.066, "b": 4.551, "c": 4.346}, "minus_measured": {"volume": 0.53, "a": 0.206, "b": 0.088, "c": 0.095}, "volume_above_measured_percent": 6.2}, {"method": "vdW-DF3-opt2", "program": "VASP 6.6.1", "values": {"volume": 8.6, "a": 10.864, "b": 4.465, "c": 4.257}, "minus_measured": {"volume": 0.01, "a": 0.004, "b": 0.002, "c": 0.006}, "volume_above_measured_percent": 0.2}], "meta-GGAs": [{"method": "LAK", "program": "VASP 6.6.1", "values": {"volume": 8.76, "a": 10.927, "b": 4.493, "c": 4.28}, "minus_measured": {"volume": 0.17, "a": 0.067, "b": 0.03, "c": 0.029}, "volume_above_measured_percent": 2.0}, {"method": "MS2", "program": "VASP 6.6.1", "values": {"volume": 8.5, "a": 10.833, "b": 4.446, "c": 4.235}, "minus_measured": {"volume": -0.09, "a": -0.027, "b": -0.017, "c": -0.016}, "volume_above_measured_percent": -1.0}, {"method": "revTPSS", "program": "VASP 6.6.1", "values": {"volume": 8.61, "a": 10.865, "b": 4.468, "c": 4.255}, "minus_measured": {"volume": 0.02, "a": 0.005, "b": 0.005, "c": 0.004}, "volume_above_measured_percent": 0.3}, {"method": "r²SCAN", "program": "our DFT code", "values": {"volume": 8.57, "a": 10.858, "b": 4.46, "c": 4.249}, "minus_measured": {"volume": -0.02, "a": -0.002, "b": -0.003, "c": -0.002}, "volume_above_measured_percent": -0.2, "vCPU_hours": 0.18, "longest_run": "Our DFT code, r²SCAN single point (24 atoms, 196 k-points): 30 s on 4 vCPUs (AMD EPYC)"}, {"method": "r²SCAN", "program": "VASP 6.6.1", "values": {"volume": 8.58, "a": 10.854, "b": 4.461, "c": 4.25}, "minus_measured": {"volume": -0.01, "a": -0.006, "b": -0.002, "c": -0.001}, "volume_above_measured_percent": -0.1}, {"method": "r²SCAN", "program": "ABINIT 10.8.3", "values": {"volume": 8.58, "a": 10.864, "b": 4.462, "c": 4.251}, "minus_measured": {"volume": -0.01, "a": 0.004, "b": -0.001, "c": 0.0}, "volume_above_measured_percent": 0.0}, {"method": "r²SCAN+D3", "program": "our DFT code", "values": {"volume": 8.49, "a": 10.821, "b": 4.447, "c": 4.236}, "minus_measured": {"volume": -0.1, "a": -0.039, "b": -0.016, "c": -0.015}, "volume_above_measured_percent": -1.1, "vCPU_hours": 0.24, "longest_run": "Our DFT code, r²SCAN+D3 single point (24 atoms, 60 k-points, spin-polarised): 49 s on 4 vCPUs (Intel Xeon)"}, {"method": "r²SCAN+D4", "program": "our DFT code", "values": {"volume": 8.5, "a": 10.825, "b": 4.448, "c": 4.238}, "minus_measured": {"volume": -0.09, "a": -0.035, "b": -0.015, "c": -0.013}, "volume_above_measured_percent": -1.0, "vCPU_hours": 0.28, "longest_run": "Our DFT code, r²SCAN+D4 single point (24 atoms, 60 k-points, spin-polarised): 49 s on 4 vCPUs (Intel Xeon)"}, {"method": "r²SCAN+rVV10", "program": "our DFT code", "values": {"volume": 8.48, "a": 10.815, "b": 4.445, "c": 4.235}, "minus_measured": {"volume": -0.11, "a": -0.045, "b": -0.018, "c": -0.016}, "volume_above_measured_percent": -1.2, "vCPU_hours": 0.25, "longest_run": "Our DFT code, r²SCAN+rVV10 single point with band energies (24 atoms, 60 k-points, bands at 87 k-points): 77 s on 4 vCPUs (AMD EPYC 7R43)"}, {"method": "SCAN", "program": "VASP 6.6.1", "values": {"volume": 8.52, "a": 10.832, "b": 4.448, "c": 4.243}, "minus_measured": {"volume": -0.07, "a": -0.028, "b": -0.015, "c": -0.008}, "volume_above_measured_percent": -0.8}], "hybrid functionals": [{"method": "B3LYP", "program": "our DFT code", "values": {"volume": 8.79, "a": 10.962, "b": 4.493, "c": 4.284}, "minus_measured": {"volume": 0.2, "a": 0.102, "b": 0.03, "c": 0.033}, "volume_above_measured_percent": 2.4, "vCPU_hours": 0.7, "longest_run": "Our DFT code, r²SCAN single point (24 atoms, 196 k-points): 58 s on 4 vCPUs (Intel Xeon)"}, {"method": "HSE06", "program": "our DFT code", "values": {"volume": 8.56, "a": 10.864, "b": 4.456, "c": 4.244}, "minus_measured": {"volume": -0.03, "a": 0.004, "b": -0.007, "c": -0.007}, "volume_above_measured_percent": -0.3, "vCPU_hours": 0.74, "longest_run": "Our DFT code, r²SCAN single point (24 atoms, 196 k-points): 66 s on 4 vCPUs (Intel Xeon)"}, {"method": "HSE06", "program": "VASP 6.6.1", "values": {"volume": 8.55, "a": 10.859, "b": 4.455, "c": 4.244}, "minus_measured": {"volume": -0.04, "a": -0.001, "b": -0.008, "c": -0.007}, "volume_above_measured_percent": -0.4}, {"method": "HSE06+D3", "program": "our DFT code", "values": {"volume": 8.39, "a": 10.782, "b": 4.428, "c": 4.219}, "minus_measured": {"volume": -0.2, "a": -0.078, "b": -0.035, "c": -0.032}, "volume_above_measured_percent": -2.2, "vCPU_hours": 0.7, "longest_run": "Our DFT code, HSE06+D3 relaxation (24 atoms, 18 k-points, 6 steps): 55 s on 16 vCPUs (AMD EPYC)"}, {"method": "HSEsol", "program": "our DFT code", "values": {"volume": 8.37, "a": 10.78, "b": 4.423, "c": 4.212}, "minus_measured": {"volume": -0.22, "a": -0.08, "b": -0.04, "c": -0.039}, "volume_above_measured_percent": -2.5, "vCPU_hours": 1.9, "longest_run": "Our DFT code, HSEsol relaxation (24 atoms, 18 k-points, 5 steps): 5.4 min on 16 vCPUs (AMD EPYC)"}, {"method": "PBE0", "program": "our DFT code", "values": {"volume": 8.56, "a": 10.861, "b": 4.455, "c": 4.244}, "minus_measured": {"volume": -0.03, "a": 0.001, "b": -0.008, "c": -0.007}, "volume_above_measured_percent": -0.3, "vCPU_hours": 0.76, "longest_run": "Our DFT code, PBE0 single point with band energies (24 atoms, 36 k-points, bands at 3 k-points): 74 s on 16 vCPUs (AMD EPYC)"}, {"method": "r²SCAN0", "program": "our DFT code", "values": {"volume": 8.43, "a": 10.8, "b": 4.434, "c": 4.222}, "minus_measured": {"volume": -0.16, "a": -0.06, "b": -0.029, "c": -0.029}, "volume_above_measured_percent": -1.9, "vCPU_hours": 0.64, "longest_run": "Our DFT code, r²SCAN single point (24 atoms, 196 k-points): 69 s on 4 vCPUs (Intel Xeon)"}, {"method": "r²SCANh", "program": "our DFT code", "values": {"volume": 8.51, "a": 10.835, "b": 4.449, "c": 4.238}, "minus_measured": {"volume": -0.08, "a": -0.025, "b": -0.014, "c": -0.013}, "volume_above_measured_percent": -0.8, "vCPU_hours": 0.65, "longest_run": "Our DFT code, r²SCANh relaxation (24 atoms, 18 k-points, 5 steps): 59 s on 16 vCPUs (AMD EPYC)"}]}, "without_a_value": [{"methods": ["r²SCAN-L in VASP"], "why": "Our set-up doesn't run it."}, {"methods": ["OFR2 in VASP"], "why": "Our set-up doesn't run it."}]}